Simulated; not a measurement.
{"formula": "Ba3Ta2Se9", "space_group": "P2_1/c", "property": "cell", "units": {"volume": "Å³ per atom", "a": "Å", "b": "Å", "c": "Å", "β": "degrees"}, "notes": ["The measured volume is a single paper's, mostly at room temperature, and other papers' can differ from it by 1 or 2%.", "A calculated cell leaves out zero-point and thermal expansion, unless its method names them.", "The starting structure is a measured one from the Crystallography Open Database, with 56 atoms in the primitive cell.", "The measured cell has been carried to the calculated one's setting, which needn't be its paper's.", "A method without structure_from relaxed the crystal itself. Its time sums all of its runs on this crystal, with any search of magnetic orders. A method with structure_from starts from that ground state, whose runs its time leaves out, and so does one with relaxed_again_from, which then relaxes the crystal by its own method. Runs on elements and free atoms, which many crystals share, are mostly left out too. Machines differ, so like runs' times can differ severalfold. K-points are counted before symmetry."], "caution": "Some of these results are doubtful; see the notes after them.", "measured": [{"quantity": "volume", "value": 28.37, "conditions": "at an unlisted temperature", "source": "Chung and Lee, Inorganic Chemistry, 2013; COD 4337480"}, {"quantity": "a", "value": 7.358, "conditions": "at an unlisted temperature", "source": "Chung and Lee, Inorganic Chemistry, 2013; COD 4337480"}, {"quantity": "b", "value": 12.374, "conditions": "at an unlisted temperature", "source": "Chung and Lee, Inorganic Chemistry, 2013; COD 4337480"}, {"quantity": "c", "value": 17.593, "conditions": "at an unlisted temperature", "source": "Chung and Lee, Inorganic Chemistry, 2013; COD 4337480"}, {"quantity": "β", "value": 97.36, "conditions": "at an unlisted temperature", "source": "Chung and Lee, Inorganic Chemistry, 2013; COD 4337480"}], "calculated": {"the local density approximation": [{"method": "LDA", "program": "our DFT code", "values": {"volume": 26.5, "a": 7.157, "b": 12.136, "c": 17.234, "β": 97.48}, "minus_measured": {"volume": -1.87, "a": -0.201, "b": -0.238, "c": -0.359, "β": 0.12}, "volume_above_measured_percent": -6.6, "vCPU_hours": 4.5, "longest_run": "Our DFT code, LDA single point (56 atoms, 32 k-points): 4.5 min on 16 vCPUs (Intel Xeon)"}], "GGAs": [{"method": "AM05", "program": "VASP 6.6.1", "values": {"volume": 28.33, "a": 7.292, "b": 12.474, "c": 17.575, "β": 97.15}, "minus_measured": {"volume": -0.04, "a": -0.066, "b": 0.1, "c": -0.018, "β": -0.21}, "volume_above_measured_percent": -0.1}, {"method": "BLYP", "program": "our DFT code", "caution": "Some of these results are doubtful; see the notes after them.", "values": {"volume": 34.6}, "minus_measured": {"volume": 6.23}, "volume_above_measured_percent": 22.0, "vCPU_hours": 2.1, "longest_run": "Our DFT code, BLYP relaxation (56 atoms, 4 k-points, 11 steps): 1.7 min on 16 vCPUs (Intel Xeon)"}, {"method": "PBE", "program": "VASP 6.6.1", "values": {"volume": 29.75, "a": 7.429, "b": 12.658, "c": 17.851, "β": 97.01}, "minus_measured": {"volume": 1.38, "a": 0.071, "b": 0.284, "c": 0.258, "β": -0.35}, "volume_above_measured_percent": 4.9}, {"method": "PBE", "program": "our DFT code", "values": {"volume": 29.79, "a": 7.431, "b": 12.673, "c": 17.845, "β": 96.94}, "minus_measured": {"volume": 1.42, "a": 0.073, "b": 0.299, "c": 0.252, "β": -0.42}, "volume_above_measured_percent": 5.0, "vCPU_hours": 1.9, "longest_run": "Our DFT code, PBE single point (56 atoms, 30 k-points): 78 s on 16 vCPUs (Intel Xeon)"}, {"method": "PBEsol", "program": "our DFT code", "values": {"volume": 27.61, "a": 7.249, "b": 12.33, "c": 17.443, "β": 97.31}, "minus_measured": {"volume": -0.76, "a": -0.109, "b": -0.044, "c": -0.15, "β": -0.05}, "volume_above_measured_percent": -2.7, "vCPU_hours": 2.4, "longest_run": "Our DFT code, PBEsol single point with band energies (56 atoms, 8 k-points, bands at 33 k-points): 3.4 min on 16 vCPUs (Intel Xeon)"}, {"method": "PBEsol", "program": "VASP 6.6.1", "values": {"volume": 27.62, "a": 7.252, "b": 12.325, "c": 17.451, "β": 97.35}, "minus_measured": {"volume": -0.75, "a": -0.106, "b": -0.049, "c": -0.142, "β": -0.01}, "volume_above_measured_percent": -2.6}, {"method": "revPBE", "program": "our DFT code", "caution": "Some of these results are doubtful; see the notes after them.", "values": {"volume": 32.5}, "minus_measured": {"volume": 4.13}, "volume_above_measured_percent": 14.6, "vCPU_hours": 2.6, "longest_run": "Our DFT code, revPBE relaxation (56 atoms, 6 k-points, 14 steps): 1.9 min on 16 vCPUs (Intel Xeon)"}, {"method": "RPBE", "program": "our DFT code", "caution": "Some of these results are doubtful; see the notes after them.", "values": {"volume": 33.42}, "minus_measured": {"volume": 5.05}, "volume_above_measured_percent": 17.8, "vCPU_hours": 3.6, "longest_run": "Our DFT code, RPBE relaxation (56 atoms, 6 k-points, 16 steps): 4.3 min on 16 vCPUs (Intel Xeon)"}], "GGAs with dispersion forces": [{"method": "BEEF-vdW", "program": "VASP 6.6.1", "values": {"volume": 30.26, "a": 7.493, "b": 12.701, "c": 17.937, "β": 96.99}, "minus_measured": {"volume": 1.89, "a": 0.135, "b": 0.327, "c": 0.344, "β": -0.37}, "volume_above_measured_percent": 6.7}, {"method": "optB86b-vdW", "program": "VASP 6.6.1", "values": {"volume": 28.14, "a": 7.32, "b": 12.366, "c": 17.549, "β": 97.29}, "minus_measured": {"volume": -0.23, "a": -0.038, "b": -0.008, "c": -0.044, "β": -0.07}, "volume_above_measured_percent": -0.8}, {"method": "optB88-vdW", "program": "VASP 6.6.1", "values": {"volume": 28.81, "a": 7.384, "b": 12.459, "c": 17.679, "β": 97.28}, "minus_measured": {"volume": 0.44, "a": 0.026, "b": 0.085, "c": 0.086, "β": -0.08}, "volume_above_measured_percent": 1.6}, {"method": "PBE+D3", "program": "our DFT code", "values": {"volume": 27.81, "a": 7.293, "b": 12.309, "c": 17.496, "β": 97.41}, "minus_measured": {"volume": -0.56, "a": -0.065, "b": -0.065, "c": -0.097, "β": 0.05}, "volume_above_measured_percent": -2.0, "vCPU_hours": 1.7, "longest_run": "Our DFT code, PBE+D3 relaxation (56 atoms, 6 k-points, 12 steps): 84 s on 16 vCPUs (AMD EPYC)"}, {"method": "rev-vdW-DF2", "program": "VASP 6.6.1", "values": {"volume": 28.24, "a": 7.332, "b": 12.376, "c": 17.573, "β": 97.33}, "minus_measured": {"volume": -0.13, "a": -0.026, "b": 0.002, "c": -0.02, "β": -0.03}, "volume_above_measured_percent": -0.5}, {"method": "revPBE+D3", "program": "our DFT code", "values": {"volume": 27.35, "a": 7.262, "b": 12.211, "c": 17.417, "β": 97.47}, "minus_measured": {"volume": -1.02, "a": -0.096, "b": -0.163, "c": -0.176, "β": 0.11}, "volume_above_measured_percent": -3.6, "vCPU_hours": 2.7, "longest_run": "Our DFT code, revPBE+D3 relaxation (56 atoms, 6 k-points, 9 steps): 2.6 min on 16 vCPUs (Intel Xeon)"}, {"method": "rVV10", "program": "VASP 6.6.1", "values": {"volume": 29.39, "a": 7.445, "b": 12.522, "c": 17.805, "β": 97.37}, "minus_measured": {"volume": 1.02, "a": 0.087, "b": 0.148, "c": 0.212, "β": 0.01}, "volume_above_measured_percent": 3.6}, {"method": "vdW-DF-cx", "program": "VASP 6.6.1", "values": {"volume": 27.62, "a": 7.271, "b": 12.287, "c": 17.455, "β": 97.33}, "minus_measured": {"volume": -0.75, "a": -0.087, "b": -0.087, "c": -0.138, "β": -0.03}, "volume_above_measured_percent": -2.6}, {"method": "vdW-DF2", "program": "VASP 6.6.1", "values": {"volume": 32.09, "a": 7.695, "b": 12.835, "c": 18.331, "β": 97}, "minus_measured": {"volume": 3.72, "a": 0.337, "b": 0.461, "c": 0.738, "β": -0.36}, "volume_above_measured_percent": 13.1}, {"method": "vdW-DF3-opt2", "program": "VASP 6.6.1", "values": {"volume": 28.02, "a": 7.312, "b": 12.34, "c": 17.531, "β": 97.35}, "minus_measured": {"volume": -0.35, "a": -0.046, "b": -0.034, "c": -0.062, "β": -0.01}, "volume_above_measured_percent": -1.2}], "meta-GGAs": [{"method": "LAK", "program": "VASP 6.6.1", "values": {"volume": 30.76, "a": 7.553, "b": 12.764, "c": 18.02, "β": 97.43}, "minus_measured": {"volume": 2.39, "a": 0.195, "b": 0.39, "c": 0.427, "β": 0.07}, "volume_above_measured_percent": 8.4}, {"method": "MS2", "program": "VASP 6.6.1", "values": {"volume": 28.9, "a": 7.363, "b": 12.541, "c": 17.668, "β": 97.16}, "minus_measured": {"volume": 0.53, "a": 0.005, "b": 0.167, "c": 0.075, "β": -0.2}, "volume_above_measured_percent": 1.9}, {"method": "revTPSS", "program": "VASP 6.6.1", "values": {"volume": 28.5, "a": 7.336, "b": 12.463, "c": 17.591, "β": 97.1}, "minus_measured": {"volume": 0.13, "a": -0.022, "b": 0.089, "c": -0.002, "β": -0.26}, "volume_above_measured_percent": 0.5}, {"method": "r²SCAN", "program": "our DFT code", "values": {"volume": 29.36, "a": 7.433, "b": 12.557, "c": 17.756, "β": 97.15}, "minus_measured": {"volume": 0.99, "a": 0.075, "b": 0.183, "c": 0.163, "β": -0.21}, "volume_above_measured_percent": 3.5, "vCPU_hours": 1.8, "longest_run": "Our DFT code, r²SCAN single point (56 atoms, 30 k-points): 5.2 min on 4 vCPUs (Intel Xeon Platinum 8375C)"}, {"method": "r²SCAN", "program": "VASP 6.6.1", "values": {"volume": 29.36, "a": 7.431, "b": 12.561, "c": 17.754, "β": 97.16}, "minus_measured": {"volume": 0.99, "a": 0.073, "b": 0.187, "c": 0.161, "β": -0.2}, "volume_above_measured_percent": 3.5}, {"method": "r²SCAN+D3", "program": "our DFT code", "values": {"volume": 28.48, "a": 7.363, "b": 12.405, "c": 17.609, "β": 97.37}, "minus_measured": {"volume": 0.11, "a": 0.005, "b": 0.031, "c": 0.016, "β": 0.01}, "volume_above_measured_percent": 0.4, "vCPU_hours": 3.4, "longest_run": "Our DFT code, r²SCAN+D3 single point (56 atoms, 6 k-points, spin-polarised): 2.4 min on 16 vCPUs (Intel Xeon)"}, {"method": "r²SCAN+D4", "program": "our DFT code", "values": {"volume": 28.82, "a": 7.39, "b": 12.464, "c": 17.665, "β": 97.3}, "minus_measured": {"volume": 0.45, "a": 0.032, "b": 0.09, "c": 0.072, "β": -0.06}, "volume_above_measured_percent": 1.6, "vCPU_hours": 2.6, "longest_run": "Our DFT code, r²SCAN+D4 relaxation (56 atoms, 6 k-points, 11 steps): 2.7 min on 16 vCPUs (Intel Xeon)"}, {"method": "r²SCAN+rVV10", "program": "our DFT code", "values": {"volume": 28.46, "a": 7.366, "b": 12.394, "c": 17.605, "β": 97.38}, "minus_measured": {"volume": 0.09, "a": 0.008, "b": 0.02, "c": 0.012, "β": 0.02}, "volume_above_measured_percent": 0.3, "vCPU_hours": 1.4, "H100_GPU_hours": 0.0013, "longest_run": "Our DFT code, r²SCAN+rVV10 single point (56 atoms, 6 k-points, spin-polarised): 2.0 min on 4 vCPUs (Intel Xeon 6975P-C)"}, {"method": "r²SCAN-L", "program": "VASP 6.6.1", "values": {"volume": 29.2, "a": 7.416, "b": 12.541, "c": 17.717, "β": 97.06}, "minus_measured": {"volume": 0.83, "a": 0.058, "b": 0.167, "c": 0.124, "β": -0.3}, "volume_above_measured_percent": 2.9}], "hybrid functionals": [{"method": "B3LYP", "program": "our DFT code", "caution": "Some of these results are doubtful; see the notes after them.", "values": {"volume": 33.56}, "minus_measured": {"volume": 5.19}, "volume_above_measured_percent": 18.3, "vCPU_hours": 7.5, "longest_run": "Our DFT code, B3LYP relaxation (56 atoms, 2 k-points, 16 steps): 6.2 min on 32 vCPUs (AMD EPYC)"}, {"method": "HSE06", "program": "our DFT code", "values": {"volume": 29.35, "a": 7.403, "b": 12.571, "c": 17.808, "β": 97.33}, "minus_measured": {"volume": 0.98, "a": 0.045, "b": 0.197, "c": 0.215, "β": -0.03}, "volume_above_measured_percent": 3.5, "vCPU_hours": 5.9, "longest_run": "Our DFT code, r²SCAN single point (56 atoms, 30 k-points): 5.2 min on 4 vCPUs (Intel Xeon Platinum 8375C)"}, {"method": "HSE06+D3", "program": "our DFT code", "values": {"volume": 26.86, "a": 7.222, "b": 12.114, "c": 17.342, "β": 97.53}, "minus_measured": {"volume": -1.51, "a": -0.136, "b": -0.26, "c": -0.251, "β": 0.17}, "volume_above_measured_percent": -5.3, "vCPU_hours": 5.7, "longest_run": "Our DFT code, HSE06+D3 relaxation (56 atoms, 4 k-points, 10 steps): 5.6 min on 32 vCPUs (AMD EPYC)"}, {"method": "HSEsol", "program": "our DFT code", "values": {"volume": 27.94, "a": 7.285, "b": 12.375, "c": 17.505, "β": 97.5}, "minus_measured": {"volume": -0.43, "a": -0.073, "b": 0.001, "c": -0.088, "β": 0.14}, "volume_above_measured_percent": -1.5, "vCPU_hours": 384, "H100_GPU_hours": 0.0011, "longest_run": "Our DFT code, HSEsol single point with band energies, unfinished (56 atoms, 4 k-points, bands at 2 k-points): 10 h on 32 vCPUs (AMD EPYC)"}, {"method": "PBE0", "program": "our DFT code", "values": {"volume": 29.3, "a": 7.405, "b": 12.546, "c": 17.809, "β": 97.4}, "minus_measured": {"volume": 0.93, "a": 0.047, "b": 0.172, "c": 0.216, "β": 0.04}, "volume_above_measured_percent": 3.3, "vCPU_hours": 7.2, "longest_run": "Our DFT code, r²SCAN relaxation (56 atoms, 30 k-points, 10 steps): 6.0 min on 16 vCPUs (Intel Xeon)"}, {"method": "r²SCAN0", "program": "our DFT code", "values": {"volume": 29.08, "a": 7.415, "b": 12.455, "c": 17.79, "β": 97.65}, "minus_measured": {"volume": 0.71, "a": 0.057, "b": 0.081, "c": 0.197, "β": 0.29}, "volume_above_measured_percent": 2.5, "vCPU_hours": 9.0, "longest_run": "Our DFT code, r²SCAN relaxation (56 atoms, 30 k-points, 10 steps): 5.9 min on 16 vCPUs (Intel Xeon)"}, {"method": "r²SCANh", "program": "our DFT code", "values": {"volume": 29.26, "a": 7.421, "b": 12.536, "c": 17.754, "β": 97.24}, "minus_measured": {"volume": 0.89, "a": 0.063, "b": 0.162, "c": 0.161, "β": -0.12}, "volume_above_measured_percent": 3.1, "vCPU_hours": 5.5, "longest_run": "Our DFT code, r²SCAN single point (56 atoms, 30 k-points): 5.2 min on 4 vCPUs (Intel Xeon Platinum 8375C)"}]}, "without_a_value": [{"methods": ["HSE06 in VASP"], "why": "It gave no result. The cell is over our size limit for HSE06 in VASP, which counts its volume, electrons and k-points."}, {"methods": ["r²SCAN in ABINIT"], "why": "It gave no result. Our own script stopped ABINIT's run of band energies, because its log had been silent for 30 minutes. But ABINIT logs only the first k-point of such a run, so it was probably still working. That is listed as an error, though the stop was ours."}, {"methods": ["SCAN in VASP"], "why": "It gave no result. The electrons did not reach self-consistency."}, {"methods": ["OFR2 in VASP"], "why": "Our set-up doesn't run it."}], "notes_on_the_results": {"notes_on_several_methods": [{"methods": ["BLYP", "revPBE", "RPBE", "B3LYP"], "note": "Its relaxation moved far from the starting structure, so its bonding may differ from the real crystal's."}]}}